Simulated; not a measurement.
{"formula": "Zr5Pb3", "space_group": "P6_3/mcm", "property": "cell", "units": {"volume": "Å³ per atom", "a": "Å", "c": "Å"}, "notes": ["The measured volume is a single paper's, mostly at room temperature, and other papers' can differ from it by 1 or 2%.", "A calculated cell leaves out zero-point and thermal expansion, unless its method names them.", "The starting structure is a measured one from the Crystallography Open Database, with 16 atoms in the primitive cell.", "A method without structure_from relaxed the crystal itself. Its time sums all of its runs on this crystal, with any search of magnetic orders. A method with structure_from starts from that ground state, whose runs its time leaves out, and so does one with relaxed_again_from, which then relaxes the crystal by its own method. Runs on elements and free atoms, which many crystals share, are mostly left out too. Machines differ, so like runs' times can differ severalfold. K-points are counted before symmetry."], "measured": [{"quantity": "volume", "value": 23.04, "conditions": "at an unlisted temperature", "source": "Monatshefte für Chemie 84, 169, 1953; COD 1522609"}, {"quantity": "a", "value": 8.529, "conditions": "at an unlisted temperature", "source": "Monatshefte für Chemie 84, 169, 1953; COD 1522609"}, {"quantity": "c", "value": 5.852, "conditions": "at an unlisted temperature", "source": "Monatshefte für Chemie 84, 169, 1953; COD 1522609"}], "calculated": {"learned potentials": [{"method": "MACE-MPA-0 (a learned potential that was trained on PBE), at its own relaxed structure and not DFT's", "program": "UPET 0.3.1; MACE 0.3.16; ASE 3.30", "calculation": "a look by learned potentials", "values": {"volume": 24.03}, "minus_measured": {"volume": 0.99}, "vCPU_hours": 0.43, "longest_run": "The learned potentials MACE-MPA-0, PET-MAD, PET-OMat and PET-OMATPES, relaxation in each (33 atoms): 35 s on 4 vCPUs (AMD EPYC)", "time_is_shared_with": ["PET-MAD", "PET-OMATPES", "PET-OMat"]}, {"method": "PET-MAD (a learned potential that was trained on r²SCAN), at its own relaxed structure and not DFT's", "program": "UPET 0.3.1; MACE 0.3.16; ASE 3.30", "calculation": "a look by learned potentials", "values": {"volume": 23.64}, "minus_measured": {"volume": 0.6}, "vCPU_hours": 0.43, "longest_run": "The learned potentials MACE-MPA-0, PET-MAD, PET-OMat and PET-OMATPES, relaxation in each (33 atoms): 35 s on 4 vCPUs (AMD EPYC)", "time_is_shared_with": ["PET-OMATPES", "PET-OMat", "MACE-MPA-0"]}, {"method": "PET-OMat (a learned potential that was trained on PBE), at its own relaxed structure and not DFT's", "program": "UPET 0.3.1; MACE 0.3.16; ASE 3.30", "calculation": "a look by learned potentials", "values": {"volume": 23.75}, "minus_measured": {"volume": 0.71}, "vCPU_hours": 0.43, "longest_run": "The learned potentials MACE-MPA-0, PET-MAD, PET-OMat and PET-OMATPES, relaxation in each (33 atoms): 35 s on 4 vCPUs (AMD EPYC)", "time_is_shared_with": ["PET-MAD", "PET-OMATPES", "MACE-MPA-0"]}, {"method": "PET-OMATPES (a learned potential that was trained on r²SCAN), at its own relaxed structure and not DFT's", "program": "UPET 0.3.1; MACE 0.3.16; ASE 3.30", "calculation": "a look by learned potentials", "values": {"volume": 23.67}, "minus_measured": {"volume": 0.63}, "vCPU_hours": 0.43, "longest_run": "The learned potentials MACE-MPA-0, PET-MAD, PET-OMat and PET-OMATPES, relaxation in each (33 atoms): 35 s on 4 vCPUs (AMD EPYC)", "time_is_shared_with": ["PET-MAD", "PET-OMat", "MACE-MPA-0"]}], "the local density approximation": [{"method": "LDA", "program": "our DFT code", "values": {"volume": 22.38, "a": 8.482, "c": 5.746}, "minus_measured": {"volume": -0.66, "a": -0.047, "c": -0.106}, "volume_above_measured_percent": -2.9, "vCPU_hours": 0.2, "longest_run": "Our DFT code, LDA single point (16 atoms, 324 k-points): 25 s on 4 vCPUs (Intel Xeon)"}], "GGAs": [{"method": "BLYP", "program": "our DFT code", "values": {"volume": 24.96, "a": 8.789, "c": 5.969}, "minus_measured": {"volume": 1.92, "a": 0.26, "c": 0.117}, "volume_above_measured_percent": 8.3, "vCPU_hours": 0.53, "longest_run": "Our DFT code, BLYP single point (16 atoms, 96 k-points, spin-polarised, light settings): 47 s on 4 vCPUs (Intel Xeon)"}, {"method": "PBE", "program": "VASP 6.6.1", "values": {"volume": 23.85, "a": 8.657, "c": 5.878}, "minus_measured": {"volume": 0.81, "a": 0.128, "c": 0.026}, "volume_above_measured_percent": 3.5}, {"method": "PBE", "program": "our DFT code", "values": {"volume": 23.83, "a": 8.657, "c": 5.875}, "minus_measured": {"volume": 0.79, "a": 0.128, "c": 0.023}, "volume_above_measured_percent": 3.4, "vCPU_hours": 0.51, "longest_run": "Our DFT code, PBE single point (16 atoms, 96 k-points, spin-polarised, light settings): 50 s on 4 vCPUs (Intel Xeon)"}, {"method": "PBEsol", "program": "our DFT code", "values": {"volume": 22.92, "a": 8.548, "c": 5.795}, "minus_measured": {"volume": -0.12, "a": 0.019, "c": -0.057}, "volume_above_measured_percent": -0.5, "vCPU_hours": 0.58, "longest_run": "Our DFT code, PBEsol single point (16 atoms, 96 k-points, spin-polarised, light settings): 42 s on 4 vCPUs (Intel Xeon)"}, {"method": "PBEsol", "program": "VASP 6.6.1", "values": {"volume": 22.94, "a": 8.549, "c": 5.798}, "minus_measured": {"volume": -0.1, "a": 0.02, "c": -0.054}, "volume_above_measured_percent": -0.5}, {"method": "revPBE", "program": "our DFT code", "values": {"volume": 24.21, "a": 8.701, "c": 5.908}, "minus_measured": {"volume": 1.17, "a": 0.172, "c": 0.056}, "volume_above_measured_percent": 5.1, "vCPU_hours": 0.51, "longest_run": "Our DFT code, revPBE single point (16 atoms, 96 k-points, spin-polarised, light settings): 43 s on 4 vCPUs (Intel Xeon)"}, {"method": "RPBE", "program": "our DFT code", "values": {"volume": 24.36, "a": 8.719, "c": 5.921}, "minus_measured": {"volume": 1.32, "a": 0.19, "c": 0.069}, "volume_above_measured_percent": 5.7, "vCPU_hours": 0.56, "longest_run": "Our DFT code, RPBE single point (16 atoms, 96 k-points, spin-polarised, light settings): 52 s on 4 vCPUs (Intel Xeon)"}], "GGAs with dispersion forces": [{"method": "BEEF-vdW", "program": "VASP 6.6.1", "values": {"volume": 24.04, "a": 8.686, "c": 5.887}, "minus_measured": {"volume": 1.0, "a": 0.157, "c": 0.035}, "volume_above_measured_percent": 4.3}, {"method": "optB86b-vdW", "program": "VASP 6.6.1", "values": {"volume": 23.3, "a": 8.595, "c": 5.828}, "minus_measured": {"volume": 0.26, "a": 0.066, "c": -0.024}, "volume_above_measured_percent": 1.1}, {"method": "optB88-vdW", "program": "VASP 6.6.1", "values": {"volume": 23.69, "a": 8.642, "c": 5.861}, "minus_measured": {"volume": 0.65, "a": 0.113, "c": 0.009}, "volume_above_measured_percent": 2.8}, {"method": "PBE+D3", "program": "our DFT code", "values": {"volume": 22.97, "a": 8.559, "c": 5.794}, "minus_measured": {"volume": -0.07, "a": 0.03, "c": -0.058}, "volume_above_measured_percent": -0.3, "vCPU_hours": 0.66, "longest_run": "Our DFT code, PBE+D3 single point (16 atoms, 96 k-points, spin-polarised, light settings): 49 s on 4 vCPUs (Intel Xeon)"}, {"method": "rev-vdW-DF2", "program": "VASP 6.6.1", "values": {"volume": 23.38, "a": 8.604, "c": 5.835}, "minus_measured": {"volume": 0.34, "a": 0.075, "c": -0.017}, "volume_above_measured_percent": 1.5}, {"method": "revPBE+D3", "program": "our DFT code", "values": {"volume": 22.64, "a": 8.521, "c": 5.761}, "minus_measured": {"volume": -0.4, "a": -0.008, "c": -0.091}, "volume_above_measured_percent": -1.7, "vCPU_hours": 0.49, "longest_run": "Our DFT code, revPBE+D3 single point (16 atoms, 96 k-points, spin-polarised, light settings): 31 s on 4 vCPUs (Intel Xeon)"}, {"method": "rVV10", "program": "VASP 6.6.1", "values": {"volume": 24.29, "a": 8.714, "c": 5.909}, "minus_measured": {"volume": 1.25, "a": 0.185, "c": 0.057}, "volume_above_measured_percent": 5.4}, {"method": "vdW-DF-cx", "program": "VASP 6.6.1", "values": {"volume": 23.01, "a": 8.559, "c": 5.802}, "minus_measured": {"volume": -0.03, "a": 0.03, "c": -0.05}, "volume_above_measured_percent": -0.1}, {"method": "vdW-DF2", "program": "VASP 6.6.1", "values": {"volume": 25.54, "a": 8.862, "c": 6.01}, "minus_measured": {"volume": 2.5, "a": 0.333, "c": 0.158}, "volume_above_measured_percent": 10.9}, {"method": "vdW-DF3-opt2", "program": "VASP 6.6.1", "values": {"volume": 23.3, "a": 8.594, "c": 5.828}, "minus_measured": {"volume": 0.26, "a": 0.065, "c": -0.024}, "volume_above_measured_percent": 1.1}], "meta-GGAs": [{"method": "LAK", "program": "VASP 6.6.1", "values": {"volume": 24.74, "a": 8.755, "c": 5.963}, "minus_measured": {"volume": 1.7, "a": 0.226, "c": 0.111}, "volume_above_measured_percent": 7.4}, {"method": "MS2", "program": "VASP 6.6.1", "values": {"volume": 23.17, "a": 8.571, "c": 5.827}, "minus_measured": {"volume": 0.13, "a": 0.042, "c": -0.025}, "volume_above_measured_percent": 0.6}, {"method": "revTPSS", "program": "VASP 6.6.1", "values": {"volume": 23.13, "a": 8.571, "c": 5.817}, "minus_measured": {"volume": 0.09, "a": 0.042, "c": -0.035}, "volume_above_measured_percent": 0.4}, {"method": "r²SCAN", "program": "our DFT code", "values": {"volume": 23.61, "a": 8.626, "c": 5.863}, "minus_measured": {"volume": 0.57, "a": 0.097, "c": 0.011}, "volume_above_measured_percent": 2.5, "vCPU_hours": 1.0, "longest_run": "Our DFT code, r²SCAN single point (16 atoms, 96 k-points, spin-polarised, light settings): 67 s on 4 vCPUs (Intel Xeon)"}, {"method": "r²SCAN", "program": "VASP 6.6.1", "values": {"volume": 23.62, "a": 8.626, "c": 5.865}, "minus_measured": {"volume": 0.58, "a": 0.097, "c": 0.013}, "volume_above_measured_percent": 2.5}, {"method": "r²SCAN", "program": "ABINIT 10.8.3", "values": {"volume": 23.65, "a": 8.63, "c": 5.867}, "minus_measured": {"volume": 0.61, "a": 0.101, "c": 0.015}, "volume_above_measured_percent": 2.6}, {"method": "r²SCAN+D3", "program": "our DFT code", "values": {"volume": 23.23, "a": 8.582, "c": 5.827}, "minus_measured": {"volume": 0.19, "a": 0.053, "c": -0.025}, "volume_above_measured_percent": 0.8, "vCPU_hours": 0.8, "longest_run": "Our DFT code, r²SCAN+D3 single point (16 atoms, 96 k-points, spin-polarised, light settings): 60 s on 4 vCPUs (Intel Xeon)"}, {"method": "r²SCAN+D4", "program": "our DFT code", "values": {"volume": 23.48, "a": 8.611, "c": 5.85}, "minus_measured": {"volume": 0.44, "a": 0.082, "c": -0.002}, "volume_above_measured_percent": 1.9, "vCPU_hours": 0.76, "longest_run": "Our DFT code, r²SCAN+D4 single point (16 atoms, 96 k-points, spin-polarised, light settings): 67 s on 4 vCPUs (Intel Xeon)"}, {"method": "r²SCAN+rVV10", "program": "our DFT code", "values": {"volume": 23.35, "a": 8.596, "c": 5.838}, "minus_measured": {"volume": 0.31, "a": 0.067, "c": -0.014}, "volume_above_measured_percent": 1.3, "vCPU_hours": 1.1, "longest_run": "Our DFT code, r²SCAN+rVV10 single point (16 atoms, 96 k-points, spin-polarised, light settings): 50 s on 16 vCPUs (Intel Xeon)"}, {"method": "r²SCAN-L", "program": "VASP 6.6.1", "values": {"volume": 23.74, "a": 8.641, "c": 5.874}, "minus_measured": {"volume": 0.7, "a": 0.112, "c": 0.022}, "volume_above_measured_percent": 3.0}, {"method": "SCAN", "program": "VASP 6.6.1", "values": {"volume": 23.4, "a": 8.594, "c": 5.853}, "minus_measured": {"volume": 0.36, "a": 0.065, "c": 0.001}, "volume_above_measured_percent": 1.5}], "hybrid functionals": [{"method": "B3LYP", "program": "our DFT code", "values": {"volume": 24.21, "a": 8.696, "c": 5.914}, "minus_measured": {"volume": 1.17, "a": 0.167, "c": 0.062}, "volume_above_measured_percent": 5.1, "vCPU_hours": 2.6, "longest_run": "Our DFT code, B3LYP relaxation (16 atoms, 45 k-points, 5 steps): 6.7 min on 16 vCPUs (AMD EPYC)"}, {"method": "HSE06", "program": "our DFT code", "values": {"volume": 23.33, "a": 8.59, "c": 5.843}, "minus_measured": {"volume": 0.29, "a": 0.061, "c": -0.009}, "volume_above_measured_percent": 1.3, "vCPU_hours": 2.4, "longest_run": "Our DFT code, HSE06 relaxation (16 atoms, 45 k-points, 4 steps): 5.0 min on 16 vCPUs (AMD EPYC)"}, {"method": "HSE06", "program": "VASP 6.6.1", "values": {"volume": 23.25, "a": 8.57, "c": 5.849}, "minus_measured": {"volume": 0.21, "a": 0.041, "c": -0.003}, "volume_above_measured_percent": 0.9}, {"method": "HSE06+D3", "program": "our DFT code", "values": {"volume": 22.13, "a": 8.451, "c": 5.725}, "minus_measured": {"volume": -0.91, "a": -0.078, "c": -0.127}, "volume_above_measured_percent": -4.0, "vCPU_hours": 2.7, "longest_run": "Our DFT code, HSE06+D3 relaxation (16 atoms, 45 k-points, 6 steps): 6.1 min on 16 vCPUs (AMD EPYC)"}, {"method": "HSEsol", "program": "our DFT code", "values": {"volume": 22.76, "a": 8.522, "c": 5.79}, "minus_measured": {"volume": -0.28, "a": -0.007, "c": -0.062}, "volume_above_measured_percent": -1.2, "vCPU_hours": 2.3, "longest_run": "Our DFT code, HSEsol relaxation (16 atoms, 45 k-points, 5 steps): 5.3 min on 16 vCPUs (AMD EPYC)"}, {"method": "PBE0", "program": "our DFT code", "values": {"volume": 23.31, "a": 8.589, "c": 5.837}, "minus_measured": {"volume": 0.27, "a": 0.06, "c": -0.015}, "volume_above_measured_percent": 1.2, "vCPU_hours": 2.4, "longest_run": "Our DFT code, PBE0 relaxation (16 atoms, 45 k-points, 4 steps): 5.9 min on 16 vCPUs (AMD EPYC)"}, {"method": "r²SCAN0", "program": "our DFT code", "values": {"volume": 23.25, "a": 8.579, "c": 5.836}, "minus_measured": {"volume": 0.21, "a": 0.05, "c": -0.016}, "volume_above_measured_percent": 0.9, "vCPU_hours": 2.8, "longest_run": "Our DFT code, r²SCAN0 relaxation (16 atoms, 45 k-points, 5 steps): 7.4 min on 16 vCPUs (AMD EPYC)"}, {"method": "r²SCANh", "program": "our DFT code", "values": {"volume": 23.46, "a": 8.607, "c": 5.852}, "minus_measured": {"volume": 0.42, "a": 0.078, "c": 0.0}, "volume_above_measured_percent": 1.8, "vCPU_hours": 2.6, "longest_run": "Our DFT code, r²SCANh relaxation (16 atoms, 45 k-points, 4 steps): 6.5 min on 16 vCPUs (AMD EPYC)"}]}, "without_a_value": [{"methods": ["AM05 in VASP", "OFR2 in VASP"], "why": "It gave no result. The electrons did not reach self-consistency."}]}